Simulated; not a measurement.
{"formula": "ScCo2", "space_group": "Fd-3m", "property": "cell", "units": {"volume": "Å³ per atom", "a": "Å"}, "notes": ["The measured volume is a single paper's, mostly at room temperature, and other papers' can differ from it by 1 or 2%.", "A calculated cell leaves out zero-point and thermal expansion, unless its method names them.", "The starting structure is a measured one from the Crystallography Open Database, with 6 atoms in the primitive cell.", "Each ground state has the lowest of a few collinear magnetic orders, which needn't be the real crystal's.", "A method without structure_from relaxed the crystal itself. Its time sums all of its runs on this crystal, with any search of magnetic orders. A method with structure_from starts from that ground state, whose runs its time leaves out, and so does one with relaxed_again_from, which then relaxes the crystal by its own method. Runs on elements and free atoms, which many crystals share, are mostly left out too. Machines differ, so like runs' times can differ severalfold. K-points are counted before symmetry."], "measured": [{"quantity": "volume", "value": 13.63, "conditions": "at an unlisted temperature", "source": "Voprosy Teorii i Primeneniya Redkozem Metal., Akad. Nauk SSSR 1983, 153, 1964; COD 1524430"}, {"quantity": "a", "value": 6.89, "conditions": "at an unlisted temperature", "source": "Voprosy Teorii i Primeneniya Redkozem Metal., Akad. Nauk SSSR 1983, 153, 1964; COD 1524430"}], "calculated": {"learned potentials": [{"method": "MACE-MPA-0 (a learned potential that was trained on PBE), at its own relaxed structure and not DFT's", "program": "UPET 0.3.1; MACE 0.3.16; ASE 3.30", "calculation": "a look by learned potentials", "values": {"volume": 13.65}, "minus_measured": {"volume": 0.02}, "vCPU_hours": 0.4, "longest_run": "The learned potentials MACE-MPA-0, PET-MAD, PET-OMat and PET-OMATPES, relaxation in each (36 atoms): 51 s on 4 vCPUs (AMD EPYC)", "time_is_shared_with": ["PET-OMATPES", "PET-OMat"]}, {"method": "PET-OMat (a learned potential that was trained on PBE), at its own relaxed structure and not DFT's", "program": "UPET 0.3.1; MACE 0.3.16; ASE 3.30", "calculation": "a look by learned potentials", "values": {"volume": 13.61}, "minus_measured": {"volume": -0.02}, "vCPU_hours": 0.4, "longest_run": "The learned potentials MACE-MPA-0, PET-MAD, PET-OMat and PET-OMATPES, relaxation in each (36 atoms): 51 s on 4 vCPUs (AMD EPYC)", "time_is_shared_with": ["PET-OMATPES", "MACE-MPA-0"]}, {"method": "PET-OMATPES (a learned potential that was trained on r²SCAN), at its own relaxed structure and not DFT's", "program": "UPET 0.3.1; MACE 0.3.16; ASE 3.30", "calculation": "a look by learned potentials", "values": {"volume": 13.73}, "minus_measured": {"volume": 0.1}, "vCPU_hours": 0.4, "longest_run": "The learned potentials MACE-MPA-0, PET-MAD, PET-OMat and PET-OMATPES, relaxation in each (36 atoms): 51 s on 4 vCPUs (AMD EPYC)", "time_is_shared_with": ["PET-OMat", "MACE-MPA-0"]}], "the local density approximation": [{"method": "LDA", "program": "our DFT code", "values": {"volume": 12.34, "a": 6.666}, "minus_measured": {"volume": -1.29, "a": -0.224}, "volume_above_measured_percent": -9.4, "magnetic_order": "none", "vCPU_hours": 0.1, "longest_run": "Our DFT code, LDA single point (12 atoms, 256 k-points, spin-polarised, light settings): 21 s on 4 vCPUs (Intel Xeon)"}], "GGAs": [{"method": "AM05", "program": "VASP 6.6.1", "values": {"volume": 12.73, "a": 6.734}, "minus_measured": {"volume": -0.9, "a": -0.156}, "volume_above_measured_percent": -6.6, "magnetic_order": "none"}, {"method": "BLYP", "program": "our DFT code", "values": {"volume": 14.1, "a": 6.968}, "minus_measured": {"volume": 0.47, "a": 0.078}, "volume_above_measured_percent": 3.5, "magnetic_order": "ferromagnetic", "vCPU_hours": 0.21, "longest_run": "Our DFT code, BLYP single point (12 atoms, 256 k-points, spin-polarised, light settings): 25 s on 4 vCPUs (Intel Xeon)"}, {"method": "PBE", "program": "VASP 6.6.1", "values": {"volume": 13.67, "a": 6.897}, "minus_measured": {"volume": 0.04, "a": 0.007}, "volume_above_measured_percent": 0.3, "magnetic_order": "ferromagnetic"}, {"method": "PBE", "program": "our DFT code", "values": {"volume": 13.65, "a": 6.894}, "minus_measured": {"volume": 0.02, "a": 0.004}, "volume_above_measured_percent": 0.2, "magnetic_order": "ferromagnetic", "vCPU_hours": 0.39, "longest_run": "Our DFT code, PBE single point (6 atoms, 7×7×7 k-mesh, spin-polarised, light settings): 32 s on 16 vCPUs (Intel Xeon)"}, {"method": "PBEsol", "program": "our DFT code", "values": {"volume": 12.78, "a": 6.743}, "minus_measured": {"volume": -0.85, "a": -0.147}, "volume_above_measured_percent": -6.3, "magnetic_order": "none, undecided", "vCPU_hours": 0.38, "longest_run": "Our DFT code, PBEsol single point (6 atoms, 432 k-points, spin-polarised, light settings): 34 s on 4 vCPUs (Intel Xeon)"}, {"method": "PBEsol", "program": "VASP 6.6.1", "values": {"volume": 12.79, "a": 6.745}, "minus_measured": {"volume": -0.84, "a": -0.145}, "volume_above_measured_percent": -6.2, "magnetic_order": "none, undecided"}, {"method": "revPBE", "program": "our DFT code", "values": {"volume": 13.98, "a": 6.95}, "minus_measured": {"volume": 0.35, "a": 0.06}, "volume_above_measured_percent": 2.6, "magnetic_order": "ferromagnetic", "vCPU_hours": 0.32, "longest_run": "Our DFT code, revPBE single point (12 atoms, 256 k-points, spin-polarised, light settings): 25 s on 4 vCPUs (Intel Xeon)"}, {"method": "RPBE", "program": "our DFT code", "values": {"volume": 14.11, "a": 6.97}, "minus_measured": {"volume": 0.48, "a": 0.08}, "volume_above_measured_percent": 3.5, "magnetic_order": "ferromagnetic", "vCPU_hours": 0.36, "longest_run": "Our DFT code, RPBE single point (6 atoms, 7×7×7 k-mesh, spin-polarised, light settings): 29 s on 4 vCPUs (Intel Xeon)"}], "GGAs with dispersion forces": [{"method": "BEEF-vdW", "program": "VASP 6.6.1", "values": {"volume": 13.93, "a": 6.94}, "minus_measured": {"volume": 0.3, "a": 0.05}, "volume_above_measured_percent": 2.2, "magnetic_order": "ferromagnetic"}, {"method": "optB86b-vdW", "program": "VASP 6.6.1", "values": {"volume": 13.23, "a": 6.822}, "minus_measured": {"volume": -0.4, "a": -0.068}, "volume_above_measured_percent": -2.9, "magnetic_order": "ferromagnetic"}, {"method": "optB88-vdW", "program": "VASP 6.6.1", "values": {"volume": 13.4, "a": 6.851}, "minus_measured": {"volume": -0.23, "a": -0.039}, "volume_above_measured_percent": -1.7, "magnetic_order": "ferromagnetic, undecided"}, {"method": "PBE+D3", "program": "our DFT code", "values": {"volume": 13.14, "a": 6.807}, "minus_measured": {"volume": -0.49, "a": -0.083}, "volume_above_measured_percent": -3.6, "magnetic_order": "ferromagnetic", "vCPU_hours": 0.24, "longest_run": "Our DFT code, PBE+D3 single point (12 atoms, 500 k-points, spin-polarised): 47 s on 4 vCPUs (Intel Xeon)"}, {"method": "rev-vdW-DF2", "program": "VASP 6.6.1", "values": {"volume": 13.26, "a": 6.828}, "minus_measured": {"volume": -0.37, "a": -0.062}, "volume_above_measured_percent": -2.7, "magnetic_order": "ferromagnetic, undecided"}, {"method": "revPBE+D3", "program": "our DFT code", "values": {"volume": 12.99, "a": 6.781}, "minus_measured": {"volume": -0.64, "a": -0.109}, "volume_above_measured_percent": -4.7, "magnetic_order": "ferromagnetic", "vCPU_hours": 0.35, "longest_run": "Our DFT code, revPBE+D3 single point (12 atoms, 216 k-points, spin-polarised, light settings): 28 s on 4 vCPUs (AMD EPYC)"}, {"method": "rVV10", "program": "VASP 6.6.1", "values": {"volume": 13.74, "a": 6.909}, "minus_measured": {"volume": 0.11, "a": 0.019}, "volume_above_measured_percent": 0.9, "magnetic_order": "ferromagnetic"}, {"method": "vdW-DF-cx", "program": "VASP 6.6.1", "values": {"volume": 13.05, "a": 6.792}, "minus_measured": {"volume": -0.58, "a": -0.098}, "volume_above_measured_percent": -4.2, "magnetic_order": "ferromagnetic, undecided"}, {"method": "vdW-DF2", "program": "VASP 6.6.1", "values": {"volume": 14.42, "a": 7.022}, "minus_measured": {"volume": 0.79, "a": 0.132}, "volume_above_measured_percent": 5.8, "magnetic_order": "ferromagnetic"}], "meta-GGAs": [{"method": "LAK", "program": "VASP 6.6.1", "values": {"volume": 14.66, "a": 7.06}, "minus_measured": {"volume": 1.03, "a": 0.17}, "volume_above_measured_percent": 7.6, "magnetic_order": "ferromagnetic"}, {"method": "MS2", "program": "VASP 6.6.1", "notes": ["In our tests on magnetic metals, MS2's runs in VASP on one structure settled in states up to 0.17 eV per atom apart."], "values": {"volume": 13.43, "a": 6.857}, "minus_measured": {"volume": -0.2, "a": -0.033}, "volume_above_measured_percent": -1.4, "magnetic_order": "ferromagnetic"}, {"method": "revTPSS", "program": "VASP 6.6.1", "values": {"volume": 13.15, "a": 6.808}, "minus_measured": {"volume": -0.48, "a": -0.082}, "volume_above_measured_percent": -3.5, "magnetic_order": "ferromagnetic"}, {"method": "r²SCAN", "program": "our DFT code", "values": {"volume": 13.67, "a": 6.897}, "minus_measured": {"volume": 0.04, "a": 0.007}, "volume_above_measured_percent": 0.3, "magnetic_order": "ferromagnetic", "vCPU_hours": 0.44, "H100_GPU_hours": 0.00093, "longest_run": "Our DFT code, r²SCAN single point (12 atoms, 578 k-points, spin-polarised): 80 s on 4 vCPUs (AMD EPYC)"}, {"method": "r²SCAN", "program": "VASP 6.6.1", "values": {"volume": 13.62, "a": 6.889}, "minus_measured": {"volume": -0.01, "a": -0.001}, "volume_above_measured_percent": -0.1, "magnetic_order": "ferromagnetic"}, {"method": "r²SCAN", "program": "ABINIT 10.8.3", "values": {"volume": 13.7, "a": 6.903}, "minus_measured": {"volume": 0.07, "a": 0.013}, "volume_above_measured_percent": 0.6, "magnetic_order": "ferromagnetic"}, {"method": "r²SCAN+D3", "program": "our DFT code", "values": {"volume": 13.42, "a": 6.855}, "minus_measured": {"volume": -0.21, "a": -0.035}, "volume_above_measured_percent": -1.5, "magnetic_order": "ferromagnetic", "vCPU_hours": 0.32, "longest_run": "Our DFT code, r²SCAN+D3 single point (12 atoms, 256 k-points, spin-polarised, light settings): 27 s on 4 vCPUs (Intel Xeon)"}, {"method": "r²SCAN+D4", "program": "our DFT code", "values": {"volume": 13.54, "a": 6.874}, "minus_measured": {"volume": -0.09, "a": -0.016}, "volume_above_measured_percent": -0.7, "magnetic_order": "ferromagnetic", "vCPU_hours": 0.54, "longest_run": "Our DFT code, r²SCAN+D4 single point (12 atoms, 578 k-points, spin-polarised): 41 s on 16 vCPUs (AMD EPYC)"}, {"method": "r²SCAN+rVV10", "program": "our DFT code", "values": {"volume": 13.52, "a": 6.872}, "minus_measured": {"volume": -0.11, "a": -0.018}, "volume_above_measured_percent": -0.8, "magnetic_order": "ferromagnetic", "vCPU_hours": 0.57, "longest_run": "Our DFT code, r²SCAN+rVV10 relaxation (12 atoms, 256 k-points, spin-polarised, 7 steps): 35 s on 16 vCPUs (AMD EPYC)"}], "hybrid functionals": [{"method": "B3LYP", "program": "our DFT code", "values": {"volume": 15.06}, "minus_measured": {"volume": 1.43}, "volume_above_measured_percent": 10.5, "magnetic_order": "antiferromagnetic", "vCPU_hours": 28, "H100_GPU_hours": 0.00093, "longest_run": "Our DFT code, B3LYP relaxation (12 atoms, 108 k-points, spin-polarised, 7 steps): 42 min on 16 vCPUs (Intel Xeon)"}, {"method": "HSE06", "program": "our DFT code", "values": {"volume": 15.04}, "minus_measured": {"volume": 1.41}, "volume_above_measured_percent": 10.3, "magnetic_order": "antiferromagnetic", "vCPU_hours": 19, "H100_GPU_hours": 0.00093, "longest_run": "Our DFT code, HSE06 relaxation (12 atoms, 108 k-points, spin-polarised, 7 steps): 28 min on 16 vCPUs (Intel Xeon)"}, {"method": "HSE06+D3", "program": "our DFT code", "values": {"volume": 14.07}, "minus_measured": {"volume": 0.44}, "volume_above_measured_percent": 3.3, "magnetic_order": "antiferromagnetic", "vCPU_hours": 18, "longest_run": "Our DFT code, HSE06+D3 relaxation (12 atoms, 108 k-points, spin-polarised, 9 steps): 44 min on 16 vCPUs (Intel Xeon)"}, {"method": "HSEsol", "program": "our DFT code", "values": {"volume": 14.2}, "minus_measured": {"volume": 0.57}, "volume_above_measured_percent": 4.2, "magnetic_order": "antiferromagnetic", "vCPU_hours": 19, "H100_GPU_hours": 0.00093, "longest_run": "Our DFT code, HSEsol relaxation (12 atoms, 108 k-points, spin-polarised, 7 steps): 45 min on 16 vCPUs (Intel Xeon)"}, {"method": "PBE0", "program": "our DFT code", "values": {"volume": 14.95}, "minus_measured": {"volume": 1.32}, "volume_above_measured_percent": 9.7, "magnetic_order": "ferrimagnetic", "vCPU_hours": 32, "H100_GPU_hours": 0.00093, "longest_run": "Our DFT code, PBE0 relaxation (12 atoms, 108 k-points, spin-polarised, 7 steps): 42 min on 16 vCPUs (Intel Xeon)"}, {"method": "r²SCAN0", "program": "our DFT code", "values": {"volume": 15.4}, "minus_measured": {"volume": 1.77}, "volume_above_measured_percent": 13.0, "magnetic_order": "antiferromagnetic", "vCPU_hours": 27, "H100_GPU_hours": 0.00093, "longest_run": "Our DFT code, r²SCAN0 relaxation (12 atoms, 108 k-points, spin-polarised, 9 steps): 36 min on 16 vCPUs (Intel Xeon)"}, {"method": "r²SCANh", "program": "our DFT code", "values": {"volume": 14.37}, "minus_measured": {"volume": 0.74}, "volume_above_measured_percent": 5.4, "magnetic_order": "antiferromagnetic, undecided", "vCPU_hours": 13, "H100_GPU_hours": 0.00093, "longest_run": "Our DFT code, r²SCANh relaxation (12 atoms, 108 k-points, spin-polarised, 7 steps): 32 min on 16 vCPUs (AMD EPYC)"}]}, "without_a_value": [{"methods": ["vdW-DF3-opt2 in VASP"], "why": "It gave no result. The structure did not settle into a minimum."}, {"methods": ["PBE+U in our DFT code"], "why": "Our set-up doesn't run it: PBE+U's Hubbard U and elements' energies were fitted to oxides, and don't hold in an alloy."}, {"methods": ["SCAN in VASP"], "why": "Our set-up doesn't run it."}, {"methods": ["r²SCAN-L in VASP"], "why": "Our set-up doesn't run it."}, {"methods": ["OFR2 in VASP"], "why": "Our set-up doesn't run it."}], "notes_on_the_results": {"notes_on_several_methods": [{"methods": ["B3LYP", "HSE06", "HSE06+D3", "HSEsol", "PBE0", "r²SCAN0", "r²SCANh"], "note": "Its relaxed structure has space group R3m."}]}}